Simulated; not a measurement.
{"formula": "Sc", "space_group": "P6_3/mmc", "property": "heat capacity and entropy", "units": {"heat capacity": "J/(K·mol of atoms)", "standard entropy": "J/(K·mol of atoms)"}, "notes": ["A measured heat capacity is at constant pressure, and so tends to lie above one at constant volume. It also includes any share of the spins and of the conduction electrons.", "A measured entropy includes any share of the spins and of the conduction electrons, and what expansion adds, which a value at a fixed volume leaves out.", "The starting structure is a measured one from the Crystallography Open Database, with 2 atoms in the primitive cell.", "Each ground state has the lowest of a few collinear magnetic orders, which needn't be the real crystal's.", "A method without structure_from relaxed the crystal itself. Its time sums all of its runs on this crystal, with any search of magnetic orders. A method with structure_from starts from that ground state, whose runs its time leaves out, and so does one with relaxed_again_from, which then relaxes the crystal by its own method. Runs on elements and free atoms, which many crystals share, are mostly left out too. Machines differ, so like runs' times can differ severalfold. K-points are counted before symmetry."], "measured": [{"quantity": "heat capacity", "value": 25.5, "conditions": "at 298.15 K", "source": "quoted by the CRC Handbook of Chemistry and Physics, 2000"}, {"quantity": "standard entropy", "value": 34.6, "conditions": "at 298.15 K", "source": "quoted by the CRC Handbook of Chemistry and Physics, 2000"}], "calculated": {"learned potentials": [{"method": "PET-OMat, quasi-harmonic to first order, at constant pressure, on a structure that the potential relaxed and DFT didn't, at 300 K", "program": "the learned potential PET-OMat", "relaxed_again_from": "r²SCAN", "calculation": "quasi-harmonic phonons in a learned potential", "values": {"heat capacity": 24.0}, "minus_measured": {"heat capacity": -1.5}, "vCPU_hours": 0.031, "longest_run": "The learned potential PET-OMat, relaxation, and quasi-harmonic phonons in supercells (2-atom unit cell): 19 s on 4 vCPUs (AMD EPYC)"}], "GGAs": [{"method": "PBEsol, quasi-harmonic to first order, at constant pressure, with the electrons' part, if any, at 300 K, on the crystal relaxed again in that", "program": "The DFT code; the learned potential PET-OMAD; the learned potential PET-MAD; the learned potential PET-OMat", "relaxed_again_from": "r²SCAN", "calculation": "quasi-harmonic phonons", "notes": ["Learned potentials only chose its wavevectors and screened its stability."], "values": {"heat capacity": 25.2}, "minus_measured": {"heat capacity": -0.3}, "vCPU_hours": 0.44, "longest_run": "PBEsol single point (8 atoms, 168 k-points, 526 eV cutoff): 27 s on 4 vCPUs (Intel Xeon)"}], "meta-GGAs": [{"method": "r²SCAN, quasi-harmonic to first order, at constant pressure, with the electrons' part, if any, at 300 K", "program": "The DFT code; the learned potential PET-OMat", "structure_from": "r²SCAN", "calculation": "quasi-harmonic phonons", "magnetic_order_of_its_ground_state": "ferromagnetic", "notes": ["Learned potentials only chose its wavevectors and screened its stability."], "values": {"heat capacity": 24.5}, "minus_measured": {"heat capacity": -1.0}, "vCPU_hours": 2.4, "longest_run": "r²SCAN single point (8 atoms, 160 k-points, spin-polarised): 55 s on 16 vCPUs (Intel Xeon)"}]}, "without_a_value": [{"methods": ["quasi-harmonic phonons in a learned potential (potential: PET-MAD), on r²SCAN"], "why": "Our set-up doesn't run it: PET-MAD learned from calculations without spin."}, {"methods": ["quasi-harmonic phonons in a learned potential (potential: PET-OMAD), on r²SCAN"], "why": "Our set-up doesn't run it: PET-OMAD learned from calculations without spin."}]}